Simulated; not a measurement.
{"formula": "Dy2S3", "space_group": "Pnma", "property": "cell", "units": {"volume": "Å³ per atom", "a": "Å", "b": "Å", "c": "Å"}, "notes": ["The measured volume is a single paper's, mostly at room temperature, and other papers' can differ from it by 1 or 2%.", "A calculated cell leaves out zero-point and thermal expansion, unless its method names them.", "The starting structure is a measured one from the Crystallography Open Database, with 20 atoms in the primitive cell.", "Our PAW files hold the 4f electrons of Dy in the core, as those of a trivalent ion, so its 4f moments and levels are left out unless a method treats that shell by name.", "A method without structure_from relaxed the crystal itself. Its time sums all of its runs on this crystal, with any search of magnetic orders. A method with structure_from starts from that ground state, whose runs its time leaves out, and so does one with relaxed_again_from, which then relaxes the crystal by its own method. Runs on elements and free atoms, which many crystals share, are mostly left out too. Machines differ, so like runs' times can differ severalfold. K-points are counted before symmetry."], "measured": [{"quantity": "volume", "value": 21.4, "conditions": "at an unlisted temperature", "source": "Meetsma et al., Acta Crystallographica C, 1991; COD 2000171"}, {"quantity": "a", "value": 7.284, "conditions": "at an unlisted temperature", "source": "Meetsma et al., Acta Crystallographica C, 1991; COD 2000171"}, {"quantity": "b", "value": 3.881, "conditions": "at an unlisted temperature", "source": "Meetsma et al., Acta Crystallographica C, 1991; COD 2000171"}, {"quantity": "c", "value": 15.143, "conditions": "at an unlisted temperature", "source": "Meetsma et al., Acta Crystallographica C, 1991; COD 2000171"}], "calculated": {"the local density approximation": [{"method": "LDA", "program": "our DFT code", "values": {"volume": 20.07, "a": 7.114, "b": 3.807, "c": 14.822}, "minus_measured": {"volume": -1.33, "a": -0.17, "b": -0.074, "c": -0.321}, "volume_above_measured_percent": -6.2, "vCPU_hours": 0.39, "longest_run": "Our DFT code, LDA relaxation (20 atoms, 60 k-points, 6 steps): 34 s on 16 vCPUs (Intel Xeon)"}], "GGAs": [{"method": "AM05", "program": "VASP 6.6.1", "values": {"volume": 20.7, "a": 7.194, "b": 3.841, "c": 14.983}, "minus_measured": {"volume": -0.7, "a": -0.09, "b": -0.04, "c": -0.16}, "volume_above_measured_percent": -3.3}, {"method": "BLYP", "program": "our DFT code", "values": {"volume": 23.05, "a": 7.679, "b": 3.92, "c": 15.316}, "minus_measured": {"volume": 1.65, "a": 0.395, "b": 0.039, "c": 0.173}, "volume_above_measured_percent": 7.7, "vCPU_hours": 0.52, "longest_run": "Our DFT code, BLYP relaxation (20 atoms, 40 k-points, 11 steps): 4.4 min on 4 vCPUs (Intel Xeon)"}, {"method": "PBE", "program": "VASP 6.6.1", "values": {"volume": 21.61, "a": 7.313, "b": 3.888, "c": 15.2}, "minus_measured": {"volume": 0.21, "a": 0.029, "b": 0.007, "c": 0.057}, "volume_above_measured_percent": 1.0}, {"method": "PBE", "program": "our DFT code", "values": {"volume": 21.62, "a": 7.316, "b": 3.888, "c": 15.199}, "minus_measured": {"volume": 0.22, "a": 0.032, "b": 0.007, "c": 0.056}, "volume_above_measured_percent": 1.0, "vCPU_hours": 0.31, "longest_run": "Our DFT code, PBE relaxation (20 atoms, 40 k-points, 6 steps): 1.9 min on 4 vCPUs (Intel Xeon)"}, {"method": "PBEsol", "program": "our DFT code", "values": {"volume": 20.64, "a": 7.182, "b": 3.841, "c": 14.965}, "minus_measured": {"volume": -0.76, "a": -0.102, "b": -0.04, "c": -0.178}, "volume_above_measured_percent": -3.6, "vCPU_hours": 0.35, "longest_run": "Our DFT code, PBEsol relaxation (20 atoms, 40 k-points, 6 steps): 2.2 min on 4 vCPUs (Intel Xeon)"}, {"method": "PBEsol", "program": "VASP 6.6.1", "values": {"volume": 20.63, "a": 7.184, "b": 3.839, "c": 14.961}, "minus_measured": {"volume": -0.77, "a": -0.1, "b": -0.042, "c": -0.182}, "volume_above_measured_percent": -3.6}, {"method": "revPBE", "program": "our DFT code", "values": {"volume": 22.12, "a": 7.387, "b": 3.911, "c": 15.313}, "minus_measured": {"volume": 0.72, "a": 0.103, "b": 0.03, "c": 0.17}, "volume_above_measured_percent": 3.4, "vCPU_hours": 0.35, "longest_run": "Our DFT code, revPBE relaxation (20 atoms, 40 k-points, 7 steps): 2.3 min on 4 vCPUs (Intel Xeon)"}, {"method": "RPBE", "program": "our DFT code", "values": {"volume": 22.31, "a": 7.418, "b": 3.919, "c": 15.349}, "minus_measured": {"volume": 0.91, "a": 0.134, "b": 0.038, "c": 0.206}, "volume_above_measured_percent": 4.3, "vCPU_hours": 0.45, "longest_run": "Our DFT code, RPBE relaxation (20 atoms, 40 k-points, 9 steps): 3.8 min on 4 vCPUs (Intel Xeon)"}], "GGAs with dispersion forces": [{"method": "BEEF-vdW", "program": "VASP 6.6.1", "values": {"volume": 21.81, "a": 7.347, "b": 3.893, "c": 15.255}, "minus_measured": {"volume": 0.41, "a": 0.063, "b": 0.012, "c": 0.112}, "volume_above_measured_percent": 1.9}, {"method": "optB86b-vdW", "program": "VASP 6.6.1", "values": {"volume": 21.1, "a": 7.245, "b": 3.863, "c": 15.083}, "minus_measured": {"volume": -0.3, "a": -0.039, "b": -0.018, "c": -0.06}, "volume_above_measured_percent": -1.4}, {"method": "optB88-vdW", "program": "VASP 6.6.1", "values": {"volume": 21.47, "a": 7.295, "b": 3.88, "c": 15.17}, "minus_measured": {"volume": 0.07, "a": 0.011, "b": -0.001, "c": 0.027}, "volume_above_measured_percent": 0.3}, {"method": "PBE+D3", "program": "our DFT code", "values": {"volume": 20.83, "a": 7.21, "b": 3.849, "c": 15.014}, "minus_measured": {"volume": -0.57, "a": -0.074, "b": -0.032, "c": -0.129}, "volume_above_measured_percent": -2.7, "vCPU_hours": 0.3, "longest_run": "Our DFT code, PBE+D3 relaxation (20 atoms, 40 k-points, 5 steps): 92 s on 4 vCPUs (Intel Xeon)"}, {"method": "rev-vdW-DF2", "program": "VASP 6.6.1", "values": {"volume": 21.13, "a": 7.248, "b": 3.864, "c": 15.088}, "minus_measured": {"volume": -0.27, "a": -0.036, "b": -0.017, "c": -0.055}, "volume_above_measured_percent": -1.3}, {"method": "revPBE+D3", "program": "our DFT code", "values": {"volume": 20.57, "a": 7.18, "b": 3.834, "c": 14.947}, "minus_measured": {"volume": -0.83, "a": -0.104, "b": -0.047, "c": -0.196}, "volume_above_measured_percent": -3.9, "vCPU_hours": 0.34, "longest_run": "Our DFT code, revPBE+D3 relaxation (20 atoms, 40 k-points, 6 steps): 1.8 min on 4 vCPUs (Intel Xeon)"}, {"method": "rVV10", "program": "VASP 6.6.1", "values": {"volume": 21.98, "a": 7.36, "b": 3.908, "c": 15.287}, "minus_measured": {"volume": 0.58, "a": 0.076, "b": 0.027, "c": 0.144}, "volume_above_measured_percent": 2.7}, {"method": "vdW-DF-cx", "program": "VASP 6.6.1", "values": {"volume": 20.82, "a": 7.206, "b": 3.849, "c": 15.012}, "minus_measured": {"volume": -0.58, "a": -0.078, "b": -0.032, "c": -0.131}, "volume_above_measured_percent": -2.7}, {"method": "vdW-DF2", "program": "VASP 6.6.1", "values": {"volume": 23.18, "a": 7.549, "b": 3.958, "c": 15.518}, "minus_measured": {"volume": 1.78, "a": 0.265, "b": 0.077, "c": 0.375}, "volume_above_measured_percent": 8.3}, {"method": "vdW-DF3-opt2", "program": "VASP 6.6.1", "values": {"volume": 21.01, "a": 7.232, "b": 3.858, "c": 15.058}, "minus_measured": {"volume": -0.39, "a": -0.052, "b": -0.023, "c": -0.085}, "volume_above_measured_percent": -1.8}], "meta-GGAs": [{"method": "LAK", "program": "VASP 6.6.1", "values": {"volume": 22.17, "a": 7.406, "b": 3.903, "c": 15.338}, "minus_measured": {"volume": 0.77, "a": 0.122, "b": 0.022, "c": 0.195}, "volume_above_measured_percent": 3.6}, {"method": "MS2", "program": "VASP 6.6.1", "values": {"volume": 21.12, "a": 7.251, "b": 3.853, "c": 15.117}, "minus_measured": {"volume": -0.28, "a": -0.033, "b": -0.028, "c": -0.026}, "volume_above_measured_percent": -1.3}, {"method": "revTPSS", "program": "VASP 6.6.1", "values": {"volume": 21.24, "a": 7.258, "b": 3.871, "c": 15.125}, "minus_measured": {"volume": -0.16, "a": -0.026, "b": -0.01, "c": -0.018}, "volume_above_measured_percent": -0.7}, {"method": "r²SCAN", "program": "our DFT code", "values": {"volume": 21.45, "a": 7.303, "b": 3.876, "c": 15.158}, "minus_measured": {"volume": 0.05, "a": 0.019, "b": -0.005, "c": 0.015}, "volume_above_measured_percent": 0.2, "vCPU_hours": 0.22, "longest_run": "Our DFT code, r²SCAN single point (20 atoms, 24 k-points, spin-polarised): 37 s on 4 vCPUs (Intel Xeon)"}, {"method": "r²SCAN", "program": "VASP 6.6.1", "values": {"volume": 21.48, "a": 7.307, "b": 3.875, "c": 15.17}, "minus_measured": {"volume": 0.08, "a": 0.023, "b": -0.006, "c": 0.027}, "volume_above_measured_percent": 0.3}, {"method": "r²SCAN+D3", "program": "our DFT code", "values": {"volume": 21.1, "a": 7.252, "b": 3.859, "c": 15.08}, "minus_measured": {"volume": -0.3, "a": -0.032, "b": -0.022, "c": -0.063}, "volume_above_measured_percent": -1.4, "vCPU_hours": 0.21, "longest_run": "Our DFT code, r²SCAN+D3 single point (20 atoms, 24 k-points, spin-polarised): 38 s on 4 vCPUs (Intel Xeon)"}, {"method": "r²SCAN+D4", "program": "our DFT code", "values": {"volume": 21.23, "a": 7.27, "b": 3.866, "c": 15.111}, "minus_measured": {"volume": -0.17, "a": -0.014, "b": -0.015, "c": -0.032}, "volume_above_measured_percent": -0.8, "vCPU_hours": 0.25, "longest_run": "Our DFT code, r²SCAN+D4 single point (20 atoms, 24 k-points, spin-polarised): 38 s on 4 vCPUs (Intel Xeon)"}, {"method": "r²SCAN+rVV10", "program": "our DFT code", "values": {"volume": 21.18, "a": 7.262, "b": 3.863, "c": 15.099}, "minus_measured": {"volume": -0.22, "a": -0.022, "b": -0.018, "c": -0.044}, "volume_above_measured_percent": -1.0, "vCPU_hours": 0.23, "longest_run": "Our DFT code, r²SCAN+rVV10 single point (20 atoms, 24 k-points, spin-polarised): 41 s on 4 vCPUs (Intel Xeon)"}, {"method": "SCAN", "program": "VASP 6.6.1", "values": {"volume": 21.2, "a": 7.267, "b": 3.857, "c": 15.123}, "minus_measured": {"volume": -0.2, "a": -0.017, "b": -0.024, "c": -0.02}, "volume_above_measured_percent": -1.0}], "hybrid functionals": [{"method": "B3LYP", "program": "our DFT code", "values": {"volume": 22.49, "a": 7.561, "b": 3.902, "c": 15.247}, "minus_measured": {"volume": 1.09, "a": 0.277, "b": 0.021, "c": 0.104}, "volume_above_measured_percent": 5.1, "vCPU_hours": 3.7, "longest_run": "Our DFT code, B3LYP relaxation (20 atoms, 18 k-points, 8 steps): 8.9 min on 16 vCPUs (AMD EPYC)"}, {"method": "HSE06", "program": "our DFT code", "values": {"volume": 21.35, "a": 7.287, "b": 3.873, "c": 15.13}, "minus_measured": {"volume": -0.05, "a": 0.003, "b": -0.008, "c": -0.013}, "volume_above_measured_percent": -0.2, "vCPU_hours": 2.2, "longest_run": "Our DFT code, HSE06 relaxation (20 atoms, 18 k-points, 4 steps): 3.5 min on 16 vCPUs (AMD EPYC)"}, {"method": "HSE06+D3", "program": "our DFT code", "values": {"volume": 20.38, "a": 7.154, "b": 3.824, "c": 14.902}, "minus_measured": {"volume": -1.02, "a": -0.13, "b": -0.057, "c": -0.241}, "volume_above_measured_percent": -4.8, "vCPU_hours": 4.1, "longest_run": "Our DFT code, HSE06+D3 relaxation (20 atoms, 18 k-points, 6 steps): 8.1 min on 16 vCPUs (AMD EPYC)"}, {"method": "HSEsol", "program": "our DFT code", "values": {"volume": 20.72, "a": 7.197, "b": 3.842, "c": 14.99}, "minus_measured": {"volume": -0.68, "a": -0.087, "b": -0.039, "c": -0.153}, "volume_above_measured_percent": -3.2, "vCPU_hours": 3.1, "longest_run": "Our DFT code, HSEsol relaxation (20 atoms, 18 k-points, 6 steps): 6.9 min on 16 vCPUs (AMD EPYC)"}, {"method": "PBE0", "program": "our DFT code", "values": {"volume": 21.36, "a": 7.288, "b": 3.873, "c": 15.131}, "minus_measured": {"volume": -0.04, "a": 0.004, "b": -0.008, "c": -0.012}, "volume_above_measured_percent": -0.2, "vCPU_hours": 2.4, "longest_run": "Our DFT code, PBE0 relaxation (20 atoms, 18 k-points, 4 steps): 3.5 min on 16 vCPUs (AMD EPYC)"}, {"method": "r²SCAN0", "program": "our DFT code", "values": {"volume": 21.33, "a": 7.288, "b": 3.87, "c": 15.128}, "minus_measured": {"volume": -0.07, "a": 0.004, "b": -0.011, "c": -0.015}, "volume_above_measured_percent": -0.3, "vCPU_hours": 1.9, "longest_run": "Our DFT code, r²SCAN0 relaxation (20 atoms, 18 k-points, 4 steps): 3.6 min on 16 vCPUs (AMD EPYC)"}, {"method": "r²SCANh", "program": "our DFT code", "values": {"volume": 21.4, "a": 7.296, "b": 3.873, "c": 15.144}, "minus_measured": {"volume": 0.0, "a": 0.012, "b": -0.008, "c": 0.001}, "volume_above_measured_percent": 0.0, "vCPU_hours": 1.9, "longest_run": "Our DFT code, r²SCANh relaxation (20 atoms, 18 k-points, 4 steps): 3.3 min on 16 vCPUs (AMD EPYC)"}]}, "without_a_value": [{"methods": ["HSE06 in VASP"], "why": "Our set-up doesn't run it."}, {"methods": ["r²SCAN in ABINIT"], "why": "Our set-up doesn't run it."}, {"methods": ["r²SCAN-L in VASP"], "why": "Our set-up doesn't run it."}, {"methods": ["OFR2 in VASP"], "why": "Our set-up doesn't run it."}]}